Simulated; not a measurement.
{"formula": "GdPt2", "space_group": "Fd-3m", "property": "cell", "units": {"volume": "Å³ per atom", "a": "Å"}, "notes": ["The measured volume is a single paper's, mostly at room temperature, and other papers' can differ from it by 1 or 2%.", "A calculated cell leaves out zero-point and thermal expansion, unless its method names them.", "The starting structure is a measured one from the Crystallography Open Database, with 6 atoms in the primitive cell.", "Each ground state has the lowest of a few collinear magnetic orders, which needn't be the real crystal's.", "A method without structure_from relaxed the crystal itself. Its time sums all of its runs on this crystal, with any search of magnetic orders. A method with structure_from starts from that ground state, whose runs its time leaves out, and so does one with relaxed_again_from, which then relaxes the crystal by its own method. Runs on elements and free atoms, which many crystals share, are mostly left out too. Machines differ, so like runs' times can differ severalfold. K-points are counted before symmetry."], "measured": [{"quantity": "volume", "value": 18.54, "conditions": "at an unlisted temperature", "source": "Journal of Physics F 6, 1125, 1976; COD 1522996"}, {"quantity": "a", "value": 7.634, "conditions": "at an unlisted temperature", "source": "Journal of Physics F 6, 1125, 1976; COD 1522996"}], "calculated": {"learned potentials": [{"method": "MACE-MPA-0 (a learned potential that was trained on PBE), at its own relaxed structure and not DFT's", "program": "UPET 0.3.1; MACE 0.3.16; ASE 3.30", "calculation": "a look by learned potentials", "values": {"volume": 19.19}, "minus_measured": {"volume": 0.65}, "vCPU_hours": 0.25, "longest_run": "The learned potentials MACE-MPA-0, PET-MAD, PET-OMat and PET-OMATPES, relaxation in each (1 atom): 28 s on 4 vCPUs (AMD EPYC)", "time_is_shared_with": ["PET-OMATPES", "PET-OMat"]}, {"method": "PET-OMat (a learned potential that was trained on PBE), at its own relaxed structure and not DFT's", "program": "UPET 0.3.1; MACE 0.3.16; ASE 3.30", "calculation": "a look by learned potentials", "values": {"volume": 19.21}, "minus_measured": {"volume": 0.67}, "vCPU_hours": 0.25, "longest_run": "The learned potentials MACE-MPA-0, PET-MAD, PET-OMat and PET-OMATPES, relaxation in each (1 atom): 28 s on 4 vCPUs (AMD EPYC)", "time_is_shared_with": ["PET-OMATPES", "MACE-MPA-0"]}, {"method": "PET-OMATPES (a learned potential that was trained on r²SCAN), at its own relaxed structure and not DFT's", "program": "UPET 0.3.1; MACE 0.3.16; ASE 3.30", "calculation": "a look by learned potentials", "values": {"volume": 18.85}, "minus_measured": {"volume": 0.31}, "vCPU_hours": 0.25, "longest_run": "The learned potentials MACE-MPA-0, PET-MAD, PET-OMat and PET-OMATPES, relaxation in each (1 atom): 28 s on 4 vCPUs (AMD EPYC)", "time_is_shared_with": ["PET-OMat", "MACE-MPA-0"]}], "the local density approximation": [{"method": "LDA", "program": "our DFT code", "values": {"volume": 17.99, "a": 7.559}, "minus_measured": {"volume": -0.55, "a": -0.075}, "volume_above_measured_percent": -2.9, "magnetic_order": "antiferromagnetic, undecided", "vCPU_hours": 0.17, "longest_run": "Our DFT code, LDA single point with band energies (6 atoms, 9×9×9 k-mesh, bands at 72 k-points, spin-polarised): 31 s on 4 vCPUs (Intel Xeon)"}], "GGAs": [{"method": "AM05", "program": "VASP 6.6.1", "values": {"volume": 18.34, "a": 7.607}, "minus_measured": {"volume": -0.2, "a": -0.027}, "volume_above_measured_percent": -1.0, "magnetic_order": "ferromagnetic, undecided"}, {"method": "BLYP", "program": "our DFT code", "values": {"volume": 20.3, "a": 7.868}, "minus_measured": {"volume": 1.76, "a": 0.234}, "volume_above_measured_percent": 9.5, "magnetic_order": "antiferromagnetic, undecided", "vCPU_hours": 0.22, "longest_run": "Our DFT code, BLYP single point with band energies (6 atoms, 9×9×9 k-mesh, bands at 72 k-points, spin-polarised): 35 s on 4 vCPUs (Intel Xeon)"}, {"method": "PBE", "program": "VASP 6.6.1", "values": {"volume": 19.24, "a": 7.729}, "minus_measured": {"volume": 0.7, "a": 0.095}, "volume_above_measured_percent": 3.8, "magnetic_order": "antiferromagnetic, undecided"}, {"method": "PBE", "program": "our DFT code", "values": {"volume": 19.21, "a": 7.726}, "minus_measured": {"volume": 0.67, "a": 0.092}, "volume_above_measured_percent": 3.7, "magnetic_order": "antiferromagnetic, undecided", "vCPU_hours": 0.36, "longest_run": "Our DFT code, PBE single point with band energies (12 atoms, 512 k-points, bands at 98 k-points, spin-polarised): 29 s on 16 vCPUs (Intel Xeon)"}, {"method": "PBEsol", "program": "our DFT code", "values": {"volume": 18.41, "a": 7.617}, "minus_measured": {"volume": -0.13, "a": -0.017}, "volume_above_measured_percent": -0.7, "magnetic_order": "antiferromagnetic, undecided", "vCPU_hours": 0.45, "longest_run": "Our DFT code, PBEsol single point with band energies (12 atoms, 512 k-points, bands at 98 k-points, spin-polarised): 41 s on 16 vCPUs (Intel Xeon)"}, {"method": "PBEsol", "program": "VASP 6.6.1", "values": {"volume": 18.41, "a": 7.617}, "minus_measured": {"volume": -0.13, "a": -0.017}, "volume_above_measured_percent": -0.7, "magnetic_order": "antiferromagnetic, undecided"}, {"method": "revPBE", "program": "our DFT code", "values": {"volume": 19.52, "a": 7.766}, "minus_measured": {"volume": 0.98, "a": 0.132}, "volume_above_measured_percent": 5.3, "magnetic_order": "antiferromagnetic, undecided", "vCPU_hours": 0.32, "longest_run": "Our DFT code, revPBE single point with band energies (12 atoms, 512 k-points, bands at 98 k-points, spin-polarised): 30 s on 16 vCPUs (Intel Xeon)"}, {"method": "RPBE", "program": "our DFT code", "values": {"volume": 19.64, "a": 7.782}, "minus_measured": {"volume": 1.1, "a": 0.148}, "volume_above_measured_percent": 5.9, "magnetic_order": "antiferromagnetic, undecided", "vCPU_hours": 0.42, "longest_run": "Our DFT code, RPBE single point (12 atoms, 216 k-points, spin-polarised, light settings): 31 s on 4 vCPUs (Intel Xeon)"}], "GGAs with dispersion forces": [{"method": "BEEF-vdW", "program": "VASP 6.6.1", "values": {"volume": 19.63, "a": 7.781}, "minus_measured": {"volume": 1.09, "a": 0.147}, "volume_above_measured_percent": 5.9, "magnetic_order": "antiferromagnetic, undecided"}, {"method": "optB86b-vdW", "program": "VASP 6.6.1", "values": {"volume": 18.83, "a": 7.674}, "minus_measured": {"volume": 0.29, "a": 0.04}, "volume_above_measured_percent": 1.6, "magnetic_order": "antiferromagnetic, undecided"}, {"method": "optB88-vdW", "program": "VASP 6.6.1", "values": {"volume": 19.21, "a": 7.726}, "minus_measured": {"volume": 0.67, "a": 0.092}, "volume_above_measured_percent": 3.6, "magnetic_order": "antiferromagnetic, undecided"}, {"method": "PBE+D3", "program": "our DFT code", "values": {"volume": 18.54, "a": 7.634}, "minus_measured": {"volume": 0.0, "a": 0.0}, "volume_above_measured_percent": 0.0, "magnetic_order": "antiferromagnetic, undecided", "vCPU_hours": 0.27, "longest_run": "Our DFT code, PBE+D3 single point (12 atoms, 216 k-points, spin-polarised, light settings): 28 s on 4 vCPUs (Intel Xeon)"}, {"method": "rev-vdW-DF2", "program": "VASP 6.6.1", "values": {"volume": 18.88, "a": 7.68}, "minus_measured": {"volume": 0.34, "a": 0.046}, "volume_above_measured_percent": 1.8, "magnetic_order": "antiferromagnetic, undecided"}, {"method": "revPBE+D3", "program": "our DFT code", "values": {"volume": 18.24, "a": 7.593}, "minus_measured": {"volume": -0.3, "a": -0.041}, "volume_above_measured_percent": -1.6, "magnetic_order": "antiferromagnetic, undecided", "vCPU_hours": 0.23, "longest_run": "Our DFT code, revPBE+D3 single point (12 atoms, 216 k-points, spin-polarised, light settings): 17 s on 4 vCPUs (AMD EPYC)"}, {"method": "rVV10", "program": "VASP 6.6.1", "values": {"volume": 19.75, "a": 7.797}, "minus_measured": {"volume": 1.21, "a": 0.163}, "volume_above_measured_percent": 6.5, "magnetic_order": "antiferromagnetic, undecided"}, {"method": "vdW-DF-cx", "program": "VASP 6.6.1", "values": {"volume": 18.53, "a": 7.633}, "minus_measured": {"volume": -0.01, "a": -0.001}, "volume_above_measured_percent": 0.0, "magnetic_order": "antiferromagnetic, undecided"}, {"method": "vdW-DF2", "program": "VASP 6.6.1", "values": {"volume": 21.1, "a": 7.97}, "minus_measured": {"volume": 2.56, "a": 0.336}, "volume_above_measured_percent": 13.8, "magnetic_order": "antiferromagnetic, undecided"}, {"method": "vdW-DF3-opt2", "program": "VASP 6.6.1", "values": {"volume": 18.83, "a": 7.674}, "minus_measured": {"volume": 0.29, "a": 0.04}, "volume_above_measured_percent": 1.6, "magnetic_order": "antiferromagnetic, undecided"}], "meta-GGAs": [{"method": "LAK", "program": "VASP 6.6.1", "values": {"volume": 19.63, "a": 7.781}, "minus_measured": {"volume": 1.09, "a": 0.147}, "volume_above_measured_percent": 5.9, "magnetic_order": "ferromagnetic"}, {"method": "r²SCAN", "program": "our DFT code", "values": {"volume": 18.85, "a": 7.676}, "minus_measured": {"volume": 0.31, "a": 0.042}, "volume_above_measured_percent": 1.7, "magnetic_order": "ferromagnetic, undecided", "vCPU_hours": 0.33, "longest_run": "Our DFT code, r²SCAN single point with band energies (6 atoms, 1,024 k-points, bands at 72 k-points, spin-polarised): 29 s on 4 vCPUs (Intel Xeon)"}, {"method": "r²SCAN", "program": "VASP 6.6.1", "values": {"volume": 18.84, "a": 7.675}, "minus_measured": {"volume": 0.3, "a": 0.041}, "volume_above_measured_percent": 1.6, "magnetic_order": "ferromagnetic, undecided"}, {"method": "r²SCAN", "program": "ABINIT 10.8.3", "values": {"volume": 19.0, "a": 7.697}, "minus_measured": {"volume": 0.46, "a": 0.063}, "volume_above_measured_percent": 2.5, "magnetic_order": "ferromagnetic, undecided"}, {"method": "r²SCAN+D3", "program": "our DFT code", "values": {"volume": 18.55, "a": 7.636}, "minus_measured": {"volume": 0.01, "a": 0.002}, "volume_above_measured_percent": 0.1, "magnetic_order": "ferromagnetic, undecided", "vCPU_hours": 0.38, "longest_run": "Our DFT code, r²SCAN+D3 single point with band energies (6 atoms, 1,024 k-points, bands at 72 k-points, spin-polarised): 30 s on 4 vCPUs (Intel Xeon)"}, {"method": "r²SCAN+D4", "program": "our DFT code", "values": {"volume": 18.68, "a": 7.654}, "minus_measured": {"volume": 0.14, "a": 0.02}, "volume_above_measured_percent": 0.8, "magnetic_order": "ferromagnetic, undecided", "vCPU_hours": 0.33, "longest_run": "Our DFT code, r²SCAN+D4 single point with band energies (6 atoms, 1,024 k-points, bands at 72 k-points, spin-polarised): 29 s on 4 vCPUs (Intel Xeon)"}, {"method": "r²SCAN+rVV10", "program": "our DFT code", "values": {"volume": 18.61, "a": 7.643}, "minus_measured": {"volume": 0.07, "a": 0.009}, "volume_above_measured_percent": 0.4, "magnetic_order": "ferromagnetic, undecided", "vCPU_hours": 0.45, "longest_run": "Our DFT code, r²SCAN+rVV10 single point (12 atoms, 512 k-points, spin-polarised): 31 s on 16 vCPUs (Intel Xeon)"}], "hybrid functionals": [{"method": "B3LYP", "program": "our DFT code", "values": {"volume": 19.75, "a": 7.796}, "minus_measured": {"volume": 1.21, "a": 0.162}, "volume_above_measured_percent": 6.5, "magnetic_order": "antiferromagnetic, undecided", "vCPU_hours": 7.3, "longest_run": "Our DFT code, B3LYP relaxation (12 atoms, 64 k-points, spin-polarised, 6 steps): 11 min on 16 vCPUs (AMD EPYC)"}, {"method": "HSE06", "program": "our DFT code", "values": {"volume": 18.83, "a": 7.674}, "minus_measured": {"volume": 0.29, "a": 0.04}, "volume_above_measured_percent": 1.6, "magnetic_order": "antiferromagnetic, undecided", "vCPU_hours": 6.6, "longest_run": "Our DFT code, HSE06 relaxation (12 atoms, 64 k-points, spin-polarised, 5 steps): 13 min on 16 vCPUs (Intel Xeon)"}, {"method": "HSE06+D3", "program": "our DFT code", "values": {"volume": 17.94, "a": 7.552}, "minus_measured": {"volume": -0.6, "a": -0.082}, "volume_above_measured_percent": -3.2, "magnetic_order": "antiferromagnetic, undecided", "vCPU_hours": 5.0, "longest_run": "Our DFT code, HSE06+D3 relaxation (12 atoms, 64 k-points, spin-polarised, 5 steps): 7.4 min on 16 vCPUs (AMD EPYC)"}, {"method": "HSEsol", "program": "our DFT code", "values": {"volume": 18.35, "a": 7.608}, "minus_measured": {"volume": -0.19, "a": -0.026}, "volume_above_measured_percent": -1.0, "magnetic_order": "antiferromagnetic, undecided", "vCPU_hours": 6.4, "longest_run": "Our DFT code, HSEsol relaxation (12 atoms, 64 k-points, spin-polarised, 5 steps): 15 min on 16 vCPUs (Intel Xeon)"}, {"method": "PBE0", "program": "our DFT code", "values": {"volume": 18.86, "a": 7.678}, "minus_measured": {"volume": 0.32, "a": 0.044}, "volume_above_measured_percent": 1.8, "magnetic_order": "antiferromagnetic, undecided", "vCPU_hours": 5.5, "longest_run": "Our DFT code, PBE0 relaxation (12 atoms, 64 k-points, spin-polarised, 5 steps): 9.2 min on 16 vCPUs (AMD EPYC)"}, {"method": "r²SCAN0", "program": "our DFT code", "values": {"volume": 18.65, "a": 7.65}, "minus_measured": {"volume": 0.11, "a": 0.016}, "volume_above_measured_percent": 0.6, "magnetic_order": "ferromagnetic, undecided", "vCPU_hours": 5.8, "longest_run": "Our DFT code, r²SCAN0 relaxation (12 atoms, 64 k-points, spin-polarised, 4 steps): 9.3 min on 16 vCPUs (AMD EPYC)"}, {"method": "r²SCANh", "program": "our DFT code", "values": {"volume": 18.76, "a": 7.664}, "minus_measured": {"volume": 0.22, "a": 0.03}, "volume_above_measured_percent": 1.2, "magnetic_order": "ferromagnetic, undecided", "vCPU_hours": 4.4, "longest_run": "Our DFT code, r²SCANh relaxation (12 atoms, 64 k-points, spin-polarised, 5 steps): 7.8 min on 16 vCPUs (AMD EPYC)"}]}, "without_a_value": [{"methods": ["SCAN in VASP"], "why": "Our set-up doesn't run it."}, {"methods": ["revTPSS in VASP"], "why": "Our set-up doesn't run it."}, {"methods": ["MS2 in VASP"], "why": "Our set-up doesn't run it."}, {"methods": ["r²SCAN-L in VASP"], "why": "Our set-up doesn't run it."}, {"methods": ["OFR2 in VASP"], "why": "Our set-up doesn't run it."}]}